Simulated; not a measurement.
{"formula": "CoF2", "space_group": "P4_2/mnm", "property": "sound and Debye temperature", "units": {"Debye temperature": "K"}, "notes": ["The starting structure is a measured one from the Crystallography Open Database, with 6 atoms in the primitive cell.", "Each ground state has the lowest of a few collinear magnetic orders, which needn't be the real crystal's.", "A method without structure_from relaxed the crystal itself. Its time sums all of its runs on this crystal, with any search of magnetic orders. A method with structure_from starts from that ground state, whose runs its time leaves out, and so does one with relaxed_again_from, which then relaxes the crystal by its own method. Runs on elements and free atoms, which many crystals share, are mostly left out too. Machines differ, so like runs' times can differ severalfold. K-points are counted before symmetry."], "measured": [{"quantity": "Debye temperature", "value": 428, "conditions": "from room-temperature elastic constants, on a single crystal", "source": "assessed by Jones, thesis, 1976"}], "calculated": {"hybrid functionals": [{"method": "B3LYP, from the polycrystal's moduli", "program": "dft", "structure_from": "B3LYP", "calculation": "small strains in a hybrid", "magnetic_order_of_its_ground_state": "antiferromagnetic", "caution": "Some of these results are doubtful; see the notes after them.", "values": {"Debye temperature": 406}, "minus_measured": {"Debye temperature": -22}, "vCPU_hours": 0.62, "longest_run": "B3LYP relaxation in a fixed cell for the elastic constants (6 atoms, 64 k-points, spin-polarised, 3 steps): 47 s on 16 vCPUs (AMD EPYC)", "notes_on_the_results": {"notes": ["The DFT code strained the relaxed crystal in B3LYP. Its stresses aren't corrected for its coarse k-mesh, since r²SCAN may not hold this insulator's state."]}}, {"method": "HSE06+D3, from the polycrystal's moduli", "program": "dft", "structure_from": "HSE06+D3", "calculation": "small strains in HSE06", "magnetic_order_of_its_ground_state": "antiferromagnetic", "qualified_as": {"Debye temperature": "near a switch in D3"}, "notes": ["The DFT code strained the relaxed crystal in HSE06+D3. Its stresses aren't corrected for its coarse k-mesh, since we make no such correction for a magnetic insulator."], "caution": "Some of these results are doubtful; see the notes after them.", "values": {"Debye temperature": 395}, "minus_measured": {"Debye temperature": -33}, "vCPU_hours": 2.6, "longest_run": "HSE06+D3 relaxation in a fixed cell for the elastic constants (6 atoms, 64 k-points, spin-polarised, 4 steps): 3.7 min on 16 vCPUs (AMD EPYC)", "notes_on_the_results": {"notes": ["D3's coefficients change steeply with this crystal's size, which may have given it a false cell, energy, modulus or magnetic order."]}}, {"method": "HSE06, from the polycrystal's moduli", "program": "dft", "structure_from": "HSE06", "calculation": "small strains in HSE06", "magnetic_order_of_its_ground_state": "antiferromagnetic", "notes": ["The DFT code strained the relaxed crystal in HSE06. Its stresses aren't corrected for its coarse k-mesh, since we make no such correction for a magnetic insulator."], "values": {"Debye temperature": 384}, "minus_measured": {"Debye temperature": -44}, "vCPU_hours": 3.7, "longest_run": "HSE06 relaxation in a fixed cell for the elastic constants (6 atoms, 64 k-points, spin-polarised, 6 steps): 4.5 min on 16 vCPUs (AMD EPYC)"}, {"method": "HSEsol, from the polycrystal's moduli", "program": "dft", "structure_from": "HSEsol", "calculation": "small strains in a hybrid", "magnetic_order_of_its_ground_state": "antiferromagnetic", "caution": "Some of these results are doubtful; see the notes after them.", "values": {"Debye temperature": 407}, "minus_measured": {"Debye temperature": -21}, "vCPU_hours": 3.9, "longest_run": "HSEsol relaxation in a fixed cell for the elastic constants (6 atoms, 64 k-points, spin-polarised, 4 steps): 4.8 min on 16 vCPUs (Intel Xeon)", "notes_on_the_results": {"notes": ["The DFT code strained the relaxed crystal in HSEsol. Its stresses aren't corrected for its coarse k-mesh, since r²SCAN may not hold this insulator's state."]}}, {"method": "PBE0, from the polycrystal's moduli", "program": "dft", "structure_from": "PBE0", "calculation": "small strains in a hybrid", "magnetic_order_of_its_ground_state": "antiferromagnetic", "notes": ["The DFT code strained the relaxed crystal in PBE0. Its stresses aren't corrected for its coarse k-mesh, since r²SCAN may not hold this insulator's state."], "values": {"Debye temperature": 383}, "minus_measured": {"Debye temperature": -45}, "vCPU_hours": 0.87, "longest_run": "PBE0 relaxation in a fixed cell for the elastic constants (6 atoms, 64 k-points, spin-polarised, 3 steps): 62 s on 16 vCPUs (AMD EPYC)"}, {"method": "r²SCAN0, from the polycrystal's moduli", "program": "dft", "structure_from": "r²SCAN0", "calculation": "small strains in a hybrid", "magnetic_order_of_its_ground_state": "antiferromagnetic", "caution": "Some of these results are doubtful; see the notes after them.", "values": {"Debye temperature": 392}, "minus_measured": {"Debye temperature": -36}, "vCPU_hours": 0.91, "longest_run": "r²SCAN0 relaxation in a fixed cell for the elastic constants (6 atoms, 64 k-points, spin-polarised, 5 steps): 50 s on 16 vCPUs (AMD EPYC)", "notes_on_the_results": {"notes": ["The DFT code strained the relaxed crystal in r²SCAN0. Its stresses aren't corrected for its coarse k-mesh, since r²SCAN may not hold this insulator's state."]}}, {"method": "r²SCANh, from the polycrystal's moduli", "program": "dft", "structure_from": "r²SCANh", "calculation": "small strains in a hybrid", "magnetic_order_of_its_ground_state": "antiferromagnetic", "notes": ["The DFT code strained the relaxed crystal in r²SCANh. Its stresses aren't corrected for its coarse k-mesh, since r²SCAN may not hold this insulator's state."], "values": {"Debye temperature": 403}, "minus_measured": {"Debye temperature": -25}, "vCPU_hours": 0.36, "longest_run": "r²SCANh relaxation in a fixed cell for the elastic constants (6 atoms, 64 k-points, spin-polarised, 3 steps): 25 s on 16 vCPUs (AMD EPYC)"}]}}